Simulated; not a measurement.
{"formula": "Al", "space_group": "Fm-3m", "property": "formation and cohesive energy", "units": {"cohesive energy": "eV per atom"}, "notes": ["A measured cohesive energy includes spin–orbit coupling, which usually lowers it, and which matters only with heavier elements. Zero-point motion, which a calculated one leaves out, lowers it too, unless that has been taken out.", "The measured volume is a single paper's, mostly at room temperature, and other papers' can differ from it by 1 or 2%.", "The starting structure is a measured one from the Crystallography Open Database, with 1 atom in the primitive cell.", "A method without structure_from relaxed the crystal itself. Its time sums all of its runs on this crystal, with any search of magnetic orders. A method with structure_from starts from that ground state, whose runs its time leaves out, and so does one with relaxed_again_from, which then relaxes the crystal by its own method. Runs on elements and free atoms, which many crystals share, are mostly left out too. Machines differ, so like runs' times can differ severalfold. K-points are counted before symmetry."], "measured": [{"quantity": "cohesive energy", "value": 3.43, "conditions": "with the zero-point energy taken out", "source": "quoted by Jana and Śmiga, arXiv:2611.38481, 2026"}], "calculated": {"meta-GGAs": [{"method": "r²SCAN", "program": "our DFT code", "values": {"cohesive energy": 3.59}, "minus_measured": {"cohesive energy": 0.16}, "volume_above_measured_percent": -4.2, "vCPU_hours": 0.01, "longest_run": "Our DFT code, r²SCAN relaxation (1 atom, 23×23×23 k-mesh, 4 steps): 4 s on 4 vCPUs (Intel Xeon)"}, {"method": "r²SCAN", "program": "VASP 6.6.1", "values": {"cohesive energy": 3.6}, "minus_measured": {"cohesive energy": 0.17}, "volume_above_measured_percent": -4.6}, {"method": "r²SCAN+rVV10", "program": "our DFT code", "values": {"cohesive energy": 3.74}, "minus_measured": {"cohesive energy": 0.31}, "volume_above_measured_percent": -4.5, "vCPU_hours": 0.012, "longest_run": "Our DFT code, r²SCAN+rVV10 relaxation (1 atom, 23×23×23 k-mesh, 4 steps): 4 s on 4 vCPUs (AMD EPYC)"}]}}